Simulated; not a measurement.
{"formula": "V", "space_group": "Im-3m", "property": "formation and cohesive energy", "units": {"cohesive energy": "eV per atom"}, "notes": ["A measured cohesive energy includes spin–orbit coupling, which usually lowers it, and which matters only with heavier elements. Zero-point motion, which a calculated one leaves out, lowers it too, unless that has been taken out.", "The measured volume is a single paper's, mostly at room temperature, and other papers' can differ from it by 1 or 2%.", "The starting structure is a measured one from the Crystallography Open Database, with 1 atom in the primitive cell.", "A method without structure_from relaxed the crystal itself. Its time sums all of its runs on this crystal, with any search of magnetic orders. A method with structure_from starts from that ground state, whose runs its time leaves out, and so does one with relaxed_again_from, which then relaxes the crystal by its own method. Runs on elements and free atoms, which many crystals share, are mostly left out too. Machines differ, so like runs' times can differ severalfold. K-points are counted before symmetry."], "measured": [{"quantity": "cohesive energy", "value": 5.34, "conditions": "with the zero-point energy taken out", "source": "quoted by Jana and Śmiga, arXiv:2611.38481, 2026"}], "calculated": {"meta-GGAs": [{"method": "r²SCAN", "program": "our DFT code", "values": {"cohesive energy": 4.67}, "minus_measured": {"cohesive energy": -0.67}, "volume_above_measured_percent": -4.3, "magnetic_order": "none", "vCPU_hours": 0.14, "longest_run": "Our DFT code, r²SCAN relaxation (1 atom, 26×26×26 k-mesh, spin-polarised, 4 steps): 57 s on 4 vCPUs (Intel Xeon)"}, {"method": "r²SCAN", "program": "VASP 6.6.1", "values": {"cohesive energy": 4.65}, "minus_measured": {"cohesive energy": -0.69}, "volume_above_measured_percent": -4.3, "magnetic_order": "none"}, {"method": "r²SCAN+rVV10", "program": "our DFT code", "values": {"cohesive energy": 4.93}, "minus_measured": {"cohesive energy": -0.41}, "volume_above_measured_percent": -5.0, "magnetic_order": "none", "vCPU_hours": 0.12, "longest_run": "Our DFT code, r²SCAN+rVV10 relaxation (1 atom, 26×26×26 k-mesh, spin-polarised, 4 steps): 32 s on 4 vCPUs (AMD EPYC)"}]}}